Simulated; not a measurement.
{"formula": "Ga2O3", "space_group": "C2/m", "property": "permittivity and refractive index", "units": {}, "notes": ["A static permittivity can change greatly with temperature where a phonon is soft.", "The starting structure is a measured one from the Crystallography Open Database, with 10 atoms in the primitive cell.", "A method without structure_from relaxed the crystal itself. Its time sums all of its runs on this crystal, with any search of magnetic orders. A method with structure_from starts from that ground state, whose runs its time leaves out, and so does one with relaxed_again_from, which then relaxes the crystal by its own method. Runs on elements and free atoms, which many crystals share, are mostly left out too. Machines differ, so like runs' times can differ severalfold. K-points are counted before symmetry."], "notes_on_several_methods": [{"methods": ["B3LYP", "HSE06", "HSE06+D3", "HSEsol", "PBE0", "r²SCAN0", "r²SCANh"], "note": "The force constants come from a coarser k-mesh than usual, and are corrected by the change that r²SCAN shows between the two."}], "caution": "Some of these results are doubtful; see the notes after them.", "measured": [{"quantity": "static permittivity along a", "value": 10.11, "conditions": "along a, by terahertz transmission, on a single crystal", "source": "Gopalan et al., arXiv:2010.03107, 2020", "remark": "In this crystal's measurements, a, b and c should be those of about 12.21, 3.04 and 5.80 Å. They haven't been renamed to suit the calculated cell, which may name its axes otherwise, as may the papers."}, {"quantity": "static permittivity along b", "value": 10.6, "conditions": "along b, by terahertz ellipsometry, on a single crystal", "source": "Gopalan et al., arXiv:2010.03107, 2020", "remark": "In this crystal's measurements, a, b and c should be those of about 12.21, 3.04 and 5.80 Å. They haven't been renamed to suit the calculated cell, which may name its axes otherwise, as may the papers."}, {"quantity": "static permittivity along c", "value": 12.4, "conditions": "along c, by terahertz ellipsometry, on a single crystal", "source": "Gopalan et al., arXiv:2010.03107, 2020", "remark": "In this crystal's measurements, a, b and c should be those of about 12.21, 3.04 and 5.80 Å. They haven't been renamed to suit the calculated cell, which may name its axes otherwise, as may the papers."}, {"quantity": "electronic permittivity along a", "value": 3.48, "conditions": "along a, by spectroscopic ellipsometry, on a single crystal", "source": "Sturm et al., arXiv:1507.05401, 2015", "remark": "In this crystal's measurements, a, b and c should be those of about 12.21, 3.04 and 5.80 Å. They haven't been renamed to suit the calculated cell, which may name its axes otherwise, as may the papers."}, {"quantity": "electronic permittivity along b", "value": 3.63, "conditions": "along b, by spectroscopic ellipsometry, on a single crystal", "source": "Sturm et al., arXiv:1507.05401, 2015", "remark": "In this crystal's measurements, a, b and c should be those of about 12.21, 3.04 and 5.80 Å. They haven't been renamed to suit the calculated cell, which may name its axes otherwise, as may the papers."}, {"quantity": "electronic permittivity along c", "value": 3.56, "conditions": "along c, at 0.75 eV, by spectroscopic ellipsometry, on a single crystal", "source": "Mock et al., arXiv:1704.06711, 2017", "remark": "In this crystal's measurements, a, b and c should be those of about 12.21, 3.04 and 5.80 Å. They haven't been renamed to suit the calculated cell, which may name its axes otherwise, as may the papers."}], "calculated": {"the local density approximation": [{"method": "LDA", "program": "our DFT code", "structure_from": "LDA", "calculation": "the dielectric response", "values": {"static permittivity": 11.4, "electronic permittivity": 4.08}, "details": {"static permittivity": "a mean over directions, with 10.6 along a, 10.5 across it in the plane of a and b, and 13 normal to that of the calculated C2/m cell", "electronic permittivity": "a mean over directions, with 4.01 along a, 4.11 across it in the plane of a and b, and 4.11 normal to that of the calculated C2/m cell"}, "vCPU_hours": 1.0, "longest_run": "Our DFT code, LDA DFPT Γ-point phonons, permittivity and Born charges with their ground state (10 atoms, 160 k-points, 640-point k-mesh for the field's response in a reduced basis): 3.9 min on 16 vCPUs (AMD EPYC)"}], "GGAs": [{"method": "BLYP", "program": "our DFT code", "structure_from": "BLYP", "calculation": "the dielectric response", "caution": "Some of these results are doubtful; see the notes after them.", "values": {"static permittivity": 12.6, "electronic permittivity": 4.23}, "details": {"static permittivity": "a mean over directions, with 11.8 along a, 12.5 across it in the plane of a and b, and 13.6 normal to that of the calculated C2/m cell", "electronic permittivity": "a mean over directions, with 4.14 along a, 4.27 across it in the plane of a and b, and 4.28 normal to that of the calculated C2/m cell"}, "vCPU_hours": 0.6, "longest_run": "Our DFT code, BLYP DFPT Γ-point phonons, permittivity and Born charges with their ground state (10 atoms, 135 k-points, 240-point k-mesh for the field's response in a reduced basis): 2.2 min on 16 vCPUs (AMD EPYC)"}, {"method": "PBE", "program": "our DFT code", "structure_from": "PBE", "calculation": "the dielectric response", "caution": "Some of these results are doubtful; see the notes after them.", "values": {"static permittivity": 12.3, "electronic permittivity": 4.22}, "details": {"static permittivity": "a mean over directions, with 11.5 along a, 11.6 across it in the plane of a and b, and 13.8 normal to that of the calculated C2/m cell", "electronic permittivity": "a mean over directions, with 4.14 along a, 4.25 across it in the plane of a and b, and 4.27 normal to that of the calculated C2/m cell"}, "vCPU_hours": 0.64, "longest_run": "Our DFT code, PBE DFPT Γ-point phonons, permittivity and Born charges with their ground state (10 atoms, 135 k-points, 240-point k-mesh for the field's response in a reduced basis): 2.4 min on 16 vCPUs (Intel Xeon)"}, {"method": "PBEsol", "program": "our DFT code", "structure_from": "PBEsol", "calculation": "the dielectric response", "caution": "Some of these results are doubtful; see the notes after them.", "values": {"static permittivity": 11.9, "electronic permittivity": 4.18}, "details": {"static permittivity": "a mean over directions, with 11.1 along a, 10.9 across it in the plane of a and b, and 13.6 normal to that of the calculated C2/m cell", "electronic permittivity": "a mean over directions, with 4.11 along a, 4.21 across it in the plane of a and b, and 4.22 normal to that of the calculated C2/m cell"}, "vCPU_hours": 0.46, "longest_run": "Our DFT code, PBEsol DFPT Γ-point phonons, permittivity and Born charges with their ground state (10 atoms, 135 k-points, 240-point k-mesh for the field's response in a reduced basis): 1.7 min on 16 vCPUs (Intel Xeon)"}, {"method": "PBEsol, on the structure from r²SCAN", "program": "our DFT code", "structure_from": "r²SCAN", "calculation": "the electrons' response", "values": {"electronic permittivity": 4.16}, "details": {"electronic permittivity": "a mean over directions, with 4.08 along a, 4.19 across it in the plane of a and b, and 4.19 normal to that of the calculated C2/m cell"}, "vCPU_hours": 0.67, "longest_run": "Our DFT code, PBEsol DFPT permittivity and Born charges with their ground state (10 atoms, 96 k-points, 10×10×10 k-mesh for the field's response in a reduced basis): 2.5 min on 16 vCPUs (AMD EPYC)"}, {"method": "revPBE", "program": "our DFT code", "structure_from": "revPBE", "calculation": "the dielectric response", "caution": "Some of these results are doubtful; see the notes after them.", "values": {"static permittivity": 12.6, "electronic permittivity": 4.24}, "details": {"static permittivity": "a mean over directions, with 11.8 along a, 12 across it in the plane of a and b, and 14 normal to that of the calculated C2/m cell", "electronic permittivity": "a mean over directions, with 4.16 along a, 4.28 across it in the plane of a and b, and 4.29 normal to that of the calculated C2/m cell"}, "vCPU_hours": 0.69, "longest_run": "Our DFT code, revPBE DFPT Γ-point phonons, permittivity and Born charges with their ground state (10 atoms, 135 k-points, 240-point k-mesh for the field's response in a reduced basis): 2.6 min on 16 vCPUs (Intel Xeon)"}, {"method": "RPBE", "program": "our DFT code", "structure_from": "RPBE", "calculation": "the dielectric response", "caution": "Some of these results are doubtful; see the notes after them.", "values": {"static permittivity": 12.7, "electronic permittivity": 4.25}, "details": {"static permittivity": "a mean over directions, with 12 along a, 12.2 across it in the plane of a and b, and 14.1 normal to that of the calculated C2/m cell", "electronic permittivity": "a mean over directions, with 4.16 along a, 4.29 across it in the plane of a and b, and 4.3 normal to that of the calculated C2/m cell"}, "vCPU_hours": 0.71, "longest_run": "Our DFT code, RPBE DFPT Γ-point phonons, permittivity and Born charges with their ground state (10 atoms, 135 k-points, 240-point k-mesh for the field's response in a reduced basis): 2.7 min on 16 vCPUs (Intel Xeon)"}], "GGAs with dispersion forces": [{"method": "PBE+D3", "program": "our DFT code", "structure_from": "PBE+D3", "calculation": "the dielectric response", "caution": "Some of these results are doubtful; see the notes after them.", "values": {"static permittivity": 12.0, "electronic permittivity": 4.17}, "details": {"static permittivity": "a mean over directions, with 11.2 along a, 11.2 across it in the plane of a and b, and 13.8 normal to that of the calculated C2/m cell", "electronic permittivity": "a mean over directions, with 4.09 along a, 4.21 across it in the plane of a and b, and 4.21 normal to that of the calculated C2/m cell"}, "vCPU_hours": 0.42, "longest_run": "Our DFT code, PBE+D3 DFPT Γ-point phonons, permittivity and Born charges with their ground state (10 atoms, 135 k-points, 240-point k-mesh for the field's response in a reduced basis): 94 s on 16 vCPUs (Intel Xeon)"}, {"method": "revPBE+D3", "program": "our DFT code", "structure_from": "revPBE+D3", "calculation": "the dielectric response", "caution": "Some of these results are doubtful; see the notes after them.", "values": {"static permittivity": 12.0, "electronic permittivity": 4.15}, "details": {"static permittivity": "a mean over directions, with 11.1 along a, 11.1 across it in the plane of a and b, and 13.9 normal to that of the calculated C2/m cell", "electronic permittivity": "a mean over directions, with 4.07 along a, 4.18 across it in the plane of a and b, and 4.19 normal to that of the calculated C2/m cell"}, "vCPU_hours": 0.92, "longest_run": "Our DFT code, revPBE+D3 DFPT Γ-point phonons, permittivity and Born charges with their ground state (10 atoms, 162 k-points, 240-point k-mesh for the field's response in a reduced basis): 3.4 min on 16 vCPUs (Intel Xeon)"}], "meta-GGAs": [{"method": "r²SCAN", "program": "our DFT code", "structure_from": "r²SCAN", "calculation": "the dielectric response", "values": {"static permittivity": 10.9, "electronic permittivity": 3.77}, "details": {"static permittivity": "a mean over directions, with 10.2 along a, 10.4 across it in the plane of a and b, and 12.2 normal to that of the calculated C2/m cell", "electronic permittivity": "a mean over directions, with 3.7 along a, 3.83 across it in the plane of a and b, and 3.8 normal to that of the calculated C2/m cell"}, "vCPU_hours": 2.7, "longest_run": "Our DFT code, r²SCAN DFPT Γ-point phonons, permittivity and Born charges with their ground state (10 atoms, 96 k-points, 10×10×10 k-mesh for the field's response in a reduced basis): 10 min on 16 vCPUs (AMD EPYC)"}, {"method": "r²SCAN", "program": "VASP 6.6.1", "structure_from": "r²SCAN", "calculation": "the dielectric response", "notes": ["VASP calculated the response to a field from finite fields, and the vibrations at Γ from displacements in r²SCAN, for the crystal as our DFT code relaxed it."], "values": {"static permittivity": 10.9, "electronic permittivity": 3.76}, "details": {"static permittivity": "a mean over directions, with 10.2 along a, 10.2 across it in the plane of a and b, and 12.4 normal to that of the calculated C2/m cell", "electronic permittivity": "a mean over directions, with 3.69 along a, 3.81 across it in the plane of a and b, and 3.78 normal to that of the calculated C2/m cell"}}, {"method": "r²SCAN", "program": "our DFT code", "structure_from": "r²SCAN+rVV10", "calculation": "the dielectric response", "values": {"electronic permittivity": 3.76}, "details": {"electronic permittivity": "a mean over directions, with 3.69 along a, 3.81 across it in the plane of a and b, and 3.79 normal to that of the calculated C2/m cell"}, "vCPU_hours": 2.6, "longest_run": "Our DFT code, r²SCAN+rVV10 finite-difference Γ-point phonons with their ground state (10 atoms, 96 k-points): 4.9 min on 16 vCPUs (Intel Xeon)", "time_is_shared_with": ["r²SCAN+rVV10"]}, {"method": "r²SCAN", "program": "our DFT code", "structure_from": "r²SCAN+D4", "calculation": "the dielectric response", "values": {"electronic permittivity": 3.76}, "details": {"electronic permittivity": "a mean over directions, with 3.69 along a, 3.81 across it in the plane of a and b, and 3.78 normal to that of the calculated C2/m cell"}, "vCPU_hours": 1.4, "longest_run": "Our DFT code, r²SCAN DFPT permittivity and Born charges with their ground state (10 atoms, 96 k-points, 10×10×10 k-mesh for the field's response in a reduced basis): 4.3 min on 16 vCPUs (Intel Xeon)", "time_is_shared_with": ["r²SCAN+D4"]}, {"method": "r²SCAN with independent particles and r²SCAN's gap", "program": "our DFT code", "structure_from": "r²SCAN", "calculation": "an absorption spectrum", "qualified_as": {"electronic permittivity": "a mean over directions"}, "values": {"electronic permittivity": 3.74}, "vCPU_hours": 0.91, "longest_run": "Our DFT code, r²SCAN single point with independent-particle optics (10 atoms, 160 k-points, 26 empty bands): 14 min on 4 vCPUs (Intel Xeon)"}, {"method": "r²SCAN+D3", "program": "our DFT code", "structure_from": "r²SCAN+D3", "calculation": "the dielectric response", "values": {"static permittivity": 10.8, "electronic permittivity": 3.76}, "details": {"static permittivity": "a mean over directions, with 10.1 along a, 10.2 across it in the plane of a and b, and 12.2 normal to that of the calculated C2/m cell", "electronic permittivity": "a mean over directions, with 3.69 along a, 3.81 across it in the plane of a and b, and 3.79 normal to that of the calculated C2/m cell"}, "vCPU_hours": 1.8, "longest_run": "Our DFT code, r²SCAN+D3 DFPT Γ-point phonons, permittivity and Born charges with their ground state (10 atoms, 96 k-points, 10×10×10 k-mesh for the field's response in a reduced basis): 6.9 min on 16 vCPUs (AMD EPYC)"}, {"method": "r²SCAN+D4", "program": "our DFT code", "structure_from": "r²SCAN+D4", "calculation": "the dielectric response", "values": {"static permittivity": 10.9}, "details": {"static permittivity": "a mean over directions, with 10 along a, 10.3 across it in the plane of a and b, and 12.2 normal to that of the calculated C2/m cell"}, "vCPU_hours": 1.4, "longest_run": "Our DFT code, r²SCAN DFPT permittivity and Born charges with their ground state (10 atoms, 96 k-points, 10×10×10 k-mesh for the field's response in a reduced basis): 4.3 min on 16 vCPUs (Intel Xeon)", "time_is_shared_with": ["r²SCAN"]}, {"method": "r²SCAN+rVV10", "program": "our DFT code", "structure_from": "r²SCAN+rVV10", "calculation": "the dielectric response", "values": {"static permittivity": 10.9}, "details": {"static permittivity": "a mean over directions, with 10.1 along a, 10.2 across it in the plane of a and b, and 12.3 normal to that of the calculated C2/m cell"}, "vCPU_hours": 2.6, "longest_run": "Our DFT code, r²SCAN+rVV10 finite-difference Γ-point phonons with their ground state (10 atoms, 96 k-points): 4.9 min on 16 vCPUs (Intel Xeon)", "time_is_shared_with": ["r²SCAN"]}, {"method": "r²SCAN, on the structure from r²SCAN", "program": "our DFT code", "structure_from": "r²SCAN", "calculation": "the electrons' response", "values": {"electronic permittivity": 3.77}, "details": {"electronic permittivity": "a mean over directions, with 3.7 along a, 3.83 across it in the plane of a and b, and 3.8 normal to that of the calculated C2/m cell"}, "vCPU_hours": 0.71, "longest_run": "Our DFT code, r²SCAN DFPT permittivity and Born charges with their ground state (10 atoms, 96 k-points, 10×10×10 k-mesh for the field's response in a reduced basis): 2.6 min on 16 vCPUs (AMD EPYC)"}], "hybrid functionals": [{"method": "B3LYP", "program": "our DFT code", "structure_from": "B3LYP", "calculation": "the dielectric response", "caution": "Some of these results are doubtful; see the notes after them.", "values": {"static permittivity": 11.2, "electronic permittivity": 3.64}, "details": {"static permittivity": "a mean over directions, with 10.3 along a, 11.4 across it in the plane of a and b, and 12 normal to that of the calculated C2/m cell", "electronic permittivity": "a mean over directions, with 3.55 along a, 3.7 across it in the plane of a and b, and 3.66 normal to that of the calculated C2/m cell"}, "vCPU_hours": 3.9, "longest_run": "Our DFT code, B3LYP DFPT Γ-point phonons with their ground state (10 atoms, 36 k-points): 8.0 min on 16 vCPUs (Intel Xeon)", "notes_on_the_results": {"notes": ["The field's k-mesh was a little too coarse. So the response is corrected by two thirds of the change that r²SCAN shows from that mesh to a converged one, since HSE06's electronic permittivity changed by about that share in our tests."]}}, {"method": "HSE06", "program": "our DFT code", "structure_from": "HSE06", "calculation": "the dielectric response", "values": {"static permittivity": 10.8, "electronic permittivity": 3.58}, "details": {"static permittivity": "a mean over directions, with 10 along a, 10.5 across it in the plane of a and b, and 11.9 normal to that of the calculated C2/m cell", "electronic permittivity": "a mean over directions, with 3.51 along a, 3.65 across it in the plane of a and b, and 3.6 normal to that of the calculated C2/m cell"}, "vCPU_hours": 14, "longest_run": "Our DFT code, HSE06 DFPT permittivity and Born charges with their ground state (10 atoms, 96 k-points): 37 min on 16 vCPUs (AMD EPYC)"}, {"method": "HSE06+D3", "program": "our DFT code", "structure_from": "HSE06+D3", "calculation": "the dielectric response", "values": {"static permittivity": 10.6, "electronic permittivity": 3.57}, "details": {"static permittivity": "a mean over directions, with 9.8 along a, 10 across it in the plane of a and b, and 11.9 normal to that of the calculated C2/m cell", "electronic permittivity": "a mean over directions, with 3.49 along a, 3.63 across it in the plane of a and b, and 3.58 normal to that of the calculated C2/m cell"}, "vCPU_hours": 9.6, "longest_run": "Our DFT code, HSE06 DFPT permittivity and Born charges with their ground state (10 atoms, 96 k-points): 17 min on 16 vCPUs (AMD EPYC)"}, {"method": "HSE06, on the structure from r²SCAN", "program": "our DFT code", "structure_from": "r²SCAN", "calculation": "the electrons' response", "values": {"electronic permittivity": 3.59}, "details": {"electronic permittivity": "a mean over directions, with 3.51 along a, 3.65 across it in the plane of a and b, and 3.61 normal to that of the calculated C2/m cell"}, "vCPU_hours": 5.1, "longest_run": "Our DFT code, HSE06 DFPT permittivity and Born charges with their ground state (10 atoms, 96 k-points): 16 min on 16 vCPUs (AMD EPYC)"}, {"method": "HSEsol", "program": "our DFT code", "structure_from": "HSEsol", "calculation": "the dielectric response", "values": {"static permittivity": 10.5, "electronic permittivity": 3.59}, "details": {"static permittivity": "a mean over directions, with 9.82 along a, 10 across it in the plane of a and b, and 11.8 normal to that of the calculated C2/m cell", "electronic permittivity": "a mean over directions, with 3.52 along a, 3.65 across it in the plane of a and b, and 3.6 normal to that of the calculated C2/m cell"}, "vCPU_hours": 9.1, "longest_run": "Our DFT code, HSEsol DFPT permittivity and Born charges with their ground state (10 atoms, 96 k-points): 20 min on 16 vCPUs (AMD EPYC)"}, {"method": "PBE0", "program": "our DFT code", "structure_from": "PBE0", "calculation": "the dielectric response", "values": {"static permittivity": 10.8, "electronic permittivity": 3.58}, "details": {"static permittivity": "a mean over directions, with 10 along a, 10.5 across it in the plane of a and b, and 11.9 normal to that of the calculated C2/m cell", "electronic permittivity": "a mean over directions, with 3.5 along a, 3.64 across it in the plane of a and b, and 3.59 normal to that of the calculated C2/m cell"}, "vCPU_hours": 13, "longest_run": "Our DFT code, PBE0 DFPT permittivity and Born charges with their ground state (10 atoms, 96 k-points): 37 min on 16 vCPUs (AMD EPYC)"}, {"method": "r²SCAN with independent particles and HSE06's gap", "program": "our DFT code", "structure_from": "r²SCAN", "calculation": "an absorption spectrum", "qualified_as": {"electronic permittivity": "a mean over directions"}, "values": {"electronic permittivity": 3.47}, "vCPU_hours": 0.72, "longest_run": "Our DFT code, r²SCAN single point with independent-particle optics (10 atoms, 160 k-points, 26 empty bands): 7.3 min on 4 vCPUs (Intel Xeon)"}, {"method": "r²SCAN0", "program": "our DFT code", "structure_from": "r²SCAN0", "calculation": "the dielectric response", "values": {"static permittivity": 10.2, "electronic permittivity": 3.41}, "details": {"static permittivity": "a mean over directions, with 9.43 along a, 9.82 across it in the plane of a and b, and 11.2 normal to that of the calculated C2/m cell", "electronic permittivity": "a mean over directions, with 3.34 along a, 3.47 across it in the plane of a and b, and 3.42 normal to that of the calculated C2/m cell"}, "vCPU_hours": 13, "longest_run": "Our DFT code, r²SCAN0 DFPT permittivity and Born charges with their ground state (10 atoms, 96 k-points): 33 min on 16 vCPUs (Intel Xeon)"}, {"method": "r²SCANh", "program": "our DFT code", "structure_from": "r²SCANh", "calculation": "the dielectric response", "values": {"static permittivity": 10.6, "electronic permittivity": 3.6}, "details": {"static permittivity": "a mean over directions, with 9.83 along a, 10.1 across it in the plane of a and b, and 11.8 normal to that of the calculated C2/m cell", "electronic permittivity": "a mean over directions, with 3.53 along a, 3.66 across it in the plane of a and b, and 3.62 normal to that of the calculated C2/m cell"}, "vCPU_hours": 9.6, "longest_run": "Our DFT code, r²SCANh DFPT permittivity and Born charges with their ground state (10 atoms, 96 k-points): 20 min on 16 vCPUs (AMD EPYC)"}], "GW and the Bethe–Salpeter equation": [{"method": "r²SCAN with independent particles and G₀W₀'s gap", "program": "our DFT code", "structure_from": "r²SCAN", "calculation": "an absorption spectrum", "qualified_as": {"electronic permittivity": "a mean over directions"}, "values": {"electronic permittivity": 3.32}, "vCPU_hours": 2.3, "longest_run": "Our DFT code, G₀W₀@r²SCAN quasiparticle energies with their ground state (10 atoms, 48 k-points, 283 bands, 100 eV screening cutoff): 10 min on 4 vCPUs (Intel Xeon)"}]}, "notes_on_the_results": {"notes_on_several_methods": [{"methods": ["BLYP", "PBE", "PBEsol", "revPBE", "RPBE", "PBE+D3", "revPBE+D3"], "note": "The k-mesh may be coarse for the vibrations. It wasn't refined further, since a small error in their forces would change the static permittivity by under 4%."}]}}